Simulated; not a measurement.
{"formula": "Li", "space_group": "Im-3m", "property": "formation and cohesive energy", "units": {"cohesive energy": "eV per atom"}, "notes": ["A measured cohesive energy includes spin–orbit coupling, which usually lowers it, and which matters only with heavier elements. Zero-point motion, which a calculated one leaves out, lowers it too, unless that has been taken out.", "The measured volume is a single paper's, mostly at room temperature, and other papers' can differ from it by 1 or 2%.", "The starting structure is a measured one from the Crystallography Open Database, with 1 atom in the primitive cell.", "A method without structure_from relaxed the crystal itself. Its time sums all of its runs on this crystal, with any search of magnetic orders. A method with structure_from starts from that ground state, whose runs its time leaves out, and so does one with relaxed_again_from, which then relaxes the crystal by its own method. Runs on elements and free atoms, which many crystals share, are mostly left out too. Machines differ, so like runs' times can differ severalfold. K-points are counted before symmetry."], "measured": [{"quantity": "cohesive energy", "value": 1.67, "conditions": "with the zero-point energy taken out", "source": "quoted by Jana and Śmiga, arXiv:2611.38481, 2026"}], "calculated": {"meta-GGAs": [{"method": "r²SCAN", "program": "our DFT code", "values": {"cohesive energy": 1.58}, "minus_measured": {"cohesive energy": -0.09}, "volume_above_measured_percent": -2.7, "vCPU_hours": 0.029, "longest_run": "Our DFT code, r²SCAN relaxation (1 atom, 16×16×16 k-mesh, spin-polarised, 5 steps): 9 s on 4 vCPUs (Intel Xeon)"}, {"method": "r²SCAN", "program": "VASP 6.6.1", "values": {"cohesive energy": 1.58}, "minus_measured": {"cohesive energy": -0.09}, "volume_above_measured_percent": -2.5}, {"method": "r²SCAN+rVV10", "program": "our DFT code", "values": {"cohesive energy": 1.62}, "minus_measured": {"cohesive energy": -0.05}, "volume_above_measured_percent": -2.9, "vCPU_hours": 0.021, "longest_run": "Our DFT code, r²SCAN+rVV10 relaxation (1 atom, 16×16×16 k-mesh, spin-polarised, 5 steps): 7 s on 4 vCPUs (AMD EPYC)"}]}}